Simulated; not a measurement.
{"formula": "NiS2", "space_group": "Pa-3", "property": "formation and cohesive energy", "units": {"formation energy": "eV per atom", "cohesive energy": "eV per atom"}, "notes": ["A measured enthalpy of formation is usually for about 298 K, and from the elements in their standard states. It includes zero-point motion and the heat that the compound and its elements take up from 0 K, which a calculated formation energy leaves out.", "The measured volume is a single paper's, mostly at room temperature, and other papers' can differ from it by 1 or 2%.", "The starting structure is a measured one from the Crystallography Open Database, with 12 atoms in the primitive cell.", "Each ground state has the lowest of a few collinear magnetic orders, which needn't be the real crystal's.", "A method without structure_from relaxed the crystal itself. Its time sums all of its runs on this crystal, with any search of magnetic orders. A method with structure_from starts from that ground state, whose runs its time leaves out, and so does one with relaxed_again_from, which then relaxes the crystal by its own method. Runs on elements and free atoms, which many crystals share, are mostly left out too. Machines differ, so like runs' times can differ severalfold. K-points are counted before symmetry."], "notes_on_several_methods": [{"methods": ["BLYP", "PBE", "PBEsol in our DFT code", "revPBE", "RPBE", "BEEF-vdW", "optB86b-vdW", "optB88-vdW", "PBE+D3", "rev-vdW-DF2", "revPBE+D3", "rVV10", "vdW-DF-cx", "vdW-DF2", "vdW-DF3-opt2", "revTPSS"], "note": "The ground state's runs didn't search the filling of the open d or f shell, so a state of lower energy, perhaps with a gap, may have been missed."}, {"methods": ["B3LYP", "HSE06", "HSE06+D3", "HSEsol", "PBE0", "r²SCAN0", "r²SCANh"], "note": "Elemental Ni's magnetic order and energy are in doubt, since its d orbitals have several states. In our tests in HSE06, a ferromagnet of lower symmetry lay 0.05 eV per atom below the cubic one that was compared."}], "measured": [{"quantity": "enthalpy of formation", "value": -0.431, "conditions": "taken here to be of the form with space group Pa-3", "source": "quoted by Tiwari et al., arXiv:2101.04767, 2021"}, {"quantity": "cohesive energy", "value": 3.83, "conditions": "as an enthalpy, which we made from the first enthalpy of formation above and the elements' measured enthalpies of atomisation at 298 K", "source": "for the elements, McBride et al., NASA Glenn Coefficients for Calculating Thermodynamic Properties of Individual Species, 2002; Cox et al., CODATA Key Values for Thermodynamics, 1989", "remark": "Vibrations, and the free atoms' spin–orbit coupling, usually put such a value below the cohesive energy that is calculated without them, most of all with light or with heavy elements."}], "calculated": {"learned potentials": [{"method": "MACE-MPA-0 (a learned potential that was trained on PBE), at its own relaxed structure and not DFT's", "program": "UPET 0.3.1; MACE 0.3.16; ASE 3.30", "values": {"formation energy": -0.233}, "minus_measured": {"formation energy": 0.198}, "vCPU_hours": 0.3, "longest_run": "The learned potentials MACE-MPA-0, PET-MAD, PET-OMat and PET-OMATPES, relaxation in each (32 atoms): 1.9 min on 4 vCPUs (AMD EPYC)", "time_is_shared_with": ["PET-OMATPES", "PET-OMat"]}, {"method": "PET-OMat (a learned potential that was trained on PBE), at its own relaxed structure and not DFT's", "program": "UPET 0.3.1; MACE 0.3.16; ASE 3.30", "values": {"formation energy": -0.243}, "minus_measured": {"formation energy": 0.188}, "vCPU_hours": 0.3, "longest_run": "The learned potentials MACE-MPA-0, PET-MAD, PET-OMat and PET-OMATPES, relaxation in each (32 atoms): 1.9 min on 4 vCPUs (AMD EPYC)", "time_is_shared_with": ["PET-OMATPES", "MACE-MPA-0"]}, {"method": "PET-OMATPES (a learned potential that was trained on r²SCAN), at its own relaxed structure and not DFT's", "program": "UPET 0.3.1; MACE 0.3.16; ASE 3.30", "values": {"formation energy": -0.398}, "minus_measured": {"formation energy": 0.033}, "vCPU_hours": 0.3, "longest_run": "The learned potentials MACE-MPA-0, PET-MAD, PET-OMat and PET-OMATPES, relaxation in each (32 atoms): 1.9 min on 4 vCPUs (AMD EPYC)", "time_is_shared_with": ["PET-OMat", "MACE-MPA-0"]}], "the local density approximation": [{"method": "LDA", "program": "our DFT code", "notes": ["Its PAW files were made for PBE, and in tests two programs' LDA formation energies typically differed by 0.01 eV per atom, and by 0.02 in oxides."], "values": {"formation energy": -0.429}, "minus_measured": {"formation energy": 0.002}, "volume_above_measured_percent": -11.0, "magnetic_order": "none", "vCPU_hours": 1.2, "longest_run": "Our DFT code, LDA single point (24 atoms, 128 k-points, spin-polarised, light settings): 1.8 min on 16 vCPUs (Intel Xeon)"}], "GGAs": [{"method": "BLYP", "program": "our DFT code", "values": {"formation energy": -0.174}, "minus_measured": {"formation energy": 0.257}, "volume_above_measured_percent": 6.7, "magnetic_order": "antiferromagnetic", "vCPU_hours": 3.2, "longest_run": "Our DFT code, BLYP single point (12 atoms, 432 k-points, spin-polarised): 4.3 min on 4 vCPUs (Intel Xeon)"}, {"method": "PBE", "program": "our DFT code", "values": {"formation energy": -0.252}, "minus_measured": {"formation energy": 0.179}, "volume_above_measured_percent": -2.5, "magnetic_order": "antiferromagnetic", "vCPU_hours": 1.3, "longest_run": "Our DFT code, PBE single point (24 atoms, 128 k-points, spin-polarised, light settings): 84 s on 16 vCPUs (Intel Xeon)"}, {"method": "PBEsol", "program": "our DFT code", "values": {"formation energy": -0.37}, "minus_measured": {"formation energy": 0.061}, "volume_above_measured_percent": -8.6, "magnetic_order": "antiferromagnetic, undecided", "vCPU_hours": 2.2, "longest_run": "Our DFT code, PBEsol single point (12 atoms, 250 k-points, spin-polarised, light settings): 2.9 min on 4 vCPUs (Intel Xeon)"}, {"method": "PBEsol", "program": "VASP 6.6.1", "values": {"formation energy": -0.364}, "minus_measured": {"formation energy": 0.067}, "volume_above_measured_percent": -8.3, "magnetic_order": "none"}, {"method": "revPBE", "program": "our DFT code", "values": {"formation energy": -0.151}, "minus_measured": {"formation energy": 0.28}, "volume_above_measured_percent": 0.4, "magnetic_order": "antiferromagnetic", "vCPU_hours": 2.8, "longest_run": "Our DFT code, revPBE relaxation (12 atoms, 250 k-points, spin-polarised, 7 steps): 3.4 min on 16 vCPUs (Intel Xeon)"}, {"method": "RPBE", "program": "our DFT code", "values": {"formation energy": -0.132}, "minus_measured": {"formation energy": 0.299}, "volume_above_measured_percent": 1.6, "magnetic_order": "antiferromagnetic", "vCPU_hours": 2.9, "longest_run": "Our DFT code, RPBE relaxation (12 atoms, 250 k-points, spin-polarised, 7 steps): 2.8 min on 16 vCPUs (Intel Xeon)"}], "GGAs with dispersion forces": [{"method": "BEEF-vdW", "program": "VASP 6.6.1", "values": {"formation energy": -0.224}, "minus_measured": {"formation energy": 0.207}, "volume_above_measured_percent": 1.5, "magnetic_order": "antiferromagnetic"}, {"method": "optB86b-vdW", "program": "VASP 6.6.1", "values": {"formation energy": -0.348}, "minus_measured": {"formation energy": 0.083}, "volume_above_measured_percent": -4.3, "magnetic_order": "antiferromagnetic"}, {"method": "optB88-vdW", "program": "VASP 6.6.1", "values": {"formation energy": -0.341}, "minus_measured": {"formation energy": 0.09}, "volume_above_measured_percent": -1.5, "magnetic_order": "antiferromagnetic"}, {"method": "PBE+D3", "program": "our DFT code", "caution": "Some of these results are doubtful; see the notes after them.", "values": {"formation energy": -0.369}, "minus_measured": {"formation energy": 0.062}, "volume_above_measured_percent": -6.6, "magnetic_order": "antiferromagnetic", "vCPU_hours": 1.2, "longest_run": "Our DFT code, PBE+D3 single point (24 atoms, 128 k-points, spin-polarised, light settings): 52 s on 16 vCPUs (AMD EPYC)", "notes_on_the_results": {"notes": ["D3's coefficients change steeply with this crystal's size, which may have given it a false cell, energy, modulus or magnetic order."]}}, {"method": "rev-vdW-DF2", "program": "VASP 6.6.1", "values": {"formation energy": -0.353}, "minus_measured": {"formation energy": 0.078}, "volume_above_measured_percent": -4.2, "magnetic_order": "antiferromagnetic"}, {"method": "revPBE+D3", "program": "our DFT code", "caution": "Some of these results are doubtful; see the notes after them.", "values": {"formation energy": -0.42}, "minus_measured": {"formation energy": 0.011}, "volume_above_measured_percent": -8.1, "magnetic_order": "antiferromagnetic", "vCPU_hours": 2.3, "longest_run": "Our DFT code, revPBE+D3 single point (24 atoms, 128 k-points, spin-polarised, light settings): 2.5 min on 16 vCPUs (Intel Xeon)", "notes_on_the_results": {"notes": ["D3's coefficients change steeply with this crystal's size, which may have given it a false cell, energy, modulus or magnetic order."]}}, {"method": "rVV10", "program": "VASP 6.6.1", "values": {"formation energy": -0.304}, "minus_measured": {"formation energy": 0.127}, "volume_above_measured_percent": 1.3, "magnetic_order": "antiferromagnetic"}, {"method": "vdW-DF-cx", "program": "VASP 6.6.1", "values": {"formation energy": -0.369}, "minus_measured": {"formation energy": 0.062}, "volume_above_measured_percent": -6.6, "magnetic_order": "antiferromagnetic, undecided"}, {"method": "vdW-DF2", "program": "VASP 6.6.1", "values": {"formation energy": -0.283}, "minus_measured": {"formation energy": 0.148}, "volume_above_measured_percent": 12.0, "magnetic_order": "antiferromagnetic"}, {"method": "vdW-DF3-opt2", "program": "VASP 6.6.1", "values": {"formation energy": -0.367}, "minus_measured": {"formation energy": 0.064}, "volume_above_measured_percent": -4.9, "magnetic_order": "antiferromagnetic, undecided"}, {"method": "BEEF-vdW, with its ensemble's spread", "program": "VASP 6.6.1", "relaxed_again_from": "r²SCAN", "magnetic_order_of_its_ground_state": "antiferromagnetic", "uncertainty_of_the_calculation": {"formation energy": 0.1}, "values": {"formation energy": -0.22}, "minus_measured": {"formation energy": 0.211}}], "meta-GGAs": [{"method": "LAK", "program": "VASP 6.6.1", "values": {"formation energy": -0.497}, "minus_measured": {"formation energy": -0.066}, "volume_above_measured_percent": 8.4, "magnetic_order": "antiferromagnetic"}, {"method": "MS2", "program": "VASP 6.6.1", "values": {"formation energy": -0.416}, "minus_measured": {"formation energy": 0.015}, "volume_above_measured_percent": 0.3, "magnetic_order": "antiferromagnetic"}, {"method": "revTPSS", "program": "VASP 6.6.1", "notes": ["In our tests this functional took one or more elements, which it isn't run on, to energies that seem too low by over 0.1 eV per atom. A compound could do the same."], "values": {"formation energy": -0.231}, "minus_measured": {"formation energy": 0.2}, "volume_above_measured_percent": -3.8, "magnetic_order": "antiferromagnetic"}, {"method": "r²SCAN", "program": "our DFT code", "values": {"formation energy": -0.429, "cohesive energy": 3.95}, "minus_measured": {"formation energy": 0.002, "cohesive energy": 0.12}, "volume_above_measured_percent": 0.5, "magnetic_order": "antiferromagnetic", "vCPU_hours": 4.1, "longest_run": "Our DFT code, r²SCAN single point with band energies (24 atoms, 6×6×6 k-mesh, bands at 70 k-points, spin-polarised): 2.5 min on 16 vCPUs (Intel Xeon)"}, {"method": "r²SCAN", "program": "VASP 6.6.1", "values": {"formation energy": -0.434, "cohesive energy": 3.93}, "minus_measured": {"formation energy": -0.003, "cohesive energy": 0.1}, "volume_above_measured_percent": 0.5, "magnetic_order": "antiferromagnetic"}, {"method": "r²SCAN", "program": "ABINIT 10.8.3", "values": {"formation energy": -0.436}, "minus_measured": {"formation energy": -0.005}, "volume_above_measured_percent": 0.8, "magnetic_order": "antiferromagnetic"}, {"method": "r²SCAN+D3", "program": "our DFT code", "values": {"formation energy": -0.462}, "minus_measured": {"formation energy": -0.031}, "volume_above_measured_percent": -1.7, "magnetic_order": "antiferromagnetic", "vCPU_hours": 6.3, "longest_run": "Our DFT code, r²SCAN+D3 single point with band energies (24 atoms, 216 k-points, bands at 43 k-points, spin-polarised): 4.4 min on 16 vCPUs (Intel Xeon)"}, {"method": "r²SCAN+D4", "program": "our DFT code", "values": {"formation energy": -0.462}, "minus_measured": {"formation energy": -0.031}, "volume_above_measured_percent": -1.0, "magnetic_order": "antiferromagnetic", "vCPU_hours": 4.5, "longest_run": "Our DFT code, r²SCAN+D4 single point with band energies (24 atoms, 6×6×6 k-mesh, bands at 51 k-points, spin-polarised): 2.2 min on 16 vCPUs (Intel Xeon)"}, {"method": "r²SCAN+rVV10", "program": "our DFT code", "values": {"formation energy": -0.46, "cohesive energy": 4.15}, "minus_measured": {"formation energy": -0.029, "cohesive energy": 0.32}, "volume_above_measured_percent": -0.9, "magnetic_order": "antiferromagnetic", "vCPU_hours": 4.8, "longest_run": "Our DFT code, r²SCAN+rVV10 relaxation (12 atoms, 250 k-points, spin-polarised, 6 steps): 4.1 min on 16 vCPUs (Intel Xeon)"}], "hybrid functionals": [{"method": "B3LYP", "program": "our DFT code", "values": {"formation energy": -0.5}, "minus_measured": {"formation energy": -0.069}, "volume_above_measured_percent": 9.1, "magnetic_order": "antiferromagnetic", "vCPU_hours": 19, "longest_run": "Our DFT code, B3LYP relaxation (24 atoms, 3×3×3 k-mesh, spin-polarised, 6 steps): 12 min on 16 vCPUs (Intel Xeon)"}, {"method": "HSE06", "program": "our DFT code", "values": {"formation energy": -0.616}, "minus_measured": {"formation energy": -0.185}, "volume_above_measured_percent": 3.1, "magnetic_order": "antiferromagnetic", "vCPU_hours": 14, "longest_run": "Our DFT code, HSE06 relaxation (24 atoms, 3×3×3 k-mesh, spin-polarised, 6 steps): 12 min on 16 vCPUs (AMD EPYC)", "notes_on_the_results": {"notes": ["Its formation energy is from fcc Ni (space group Fm-3m, antiferromagnetic in the lowest state that our search found in HSE06, unlike the real metal) and orthorhombic S₈ (space group Fddd)."]}}, {"method": "HSE06+D3", "program": "our DFT code", "caution": "Some of these results are doubtful; see the notes after them.", "values": {"formation energy": -0.696}, "minus_measured": {"formation energy": -0.265}, "volume_above_measured_percent": -1.5, "magnetic_order": "antiferromagnetic", "vCPU_hours": 24, "longest_run": "Our DFT code, HSE06+D3 relaxation (24 atoms, 3×3×3 k-mesh, spin-polarised, 4 steps): 20 min on 16 vCPUs (Intel Xeon)", "notes_on_the_results": {"notes": ["D3's coefficients change steeply with this crystal's size, which may have given it a false cell, energy, modulus or magnetic order."]}}, {"method": "HSEsol", "program": "our DFT code", "values": {"formation energy": -0.645}, "minus_measured": {"formation energy": -0.214}, "volume_above_measured_percent": -1.4, "magnetic_order": "antiferromagnetic", "vCPU_hours": 21, "longest_run": "Our DFT code, HSEsol relaxation (24 atoms, 3×3×3 k-mesh, spin-polarised, 4 steps): 15 min on 16 vCPUs (AMD EPYC)"}, {"method": "PBE0", "program": "our DFT code", "values": {"formation energy": -0.626}, "minus_measured": {"formation energy": -0.195}, "volume_above_measured_percent": 3.0, "magnetic_order": "antiferromagnetic", "vCPU_hours": 19, "longest_run": "Our DFT code, PBE0 relaxation (24 atoms, 3×3×3 k-mesh, spin-polarised, 6 steps): 22 min on 16 vCPUs (AMD EPYC)", "notes_on_the_results": {"notes": ["Its formation energy is from fcc Ni (space group Fm-3m, antiferromagnetic in the lowest state that our search found in PBE0, unlike the real metal) and orthorhombic S₈ (space group Fddd)."]}}, {"method": "r²SCAN0", "program": "our DFT code", "values": {"formation energy": -0.801}, "minus_measured": {"formation energy": -0.37}, "volume_above_measured_percent": 4.2, "magnetic_order": "antiferromagnetic", "vCPU_hours": 21, "longest_run": "Our DFT code, r²SCAN0 relaxation (24 atoms, 3×3×3 k-mesh, spin-polarised, 5 steps): 18 min on 16 vCPUs (Intel Xeon)", "notes_on_the_results": {"notes": ["Its formation energy is from fcc Ni (space group Fm-3m, antiferromagnetic in the lowest state that our search found in r²SCAN0, unlike the real metal) and orthorhombic S₈ (space group Fddd)."]}}, {"method": "r²SCANh", "program": "our DFT code", "values": {"formation energy": -0.582}, "minus_measured": {"formation energy": -0.151}, "volume_above_measured_percent": 2.2, "magnetic_order": "antiferromagnetic", "vCPU_hours": 13, "longest_run": "Our DFT code, r²SCANh relaxation (24 atoms, 3×3×3 k-mesh, spin-polarised, 4 steps): 8.4 min on 16 vCPUs (AMD EPYC)"}]}, "without_a_value": [{"methods": ["AM05 in VASP"], "why": "It ran, and gave no value of this that we count. Its report says: Elemental S couldn't be calculated in AM05, so there is no formation energy."}, {"methods": ["PBE+U in our DFT code"], "why": "It ran, and gave no value of this that we count."}, {"methods": ["SCAN in VASP"], "why": "Our set-up doesn't run it."}, {"methods": ["AFQMC on cohesion, on r²SCAN in our DFT code"], "why": "Our set-up doesn't run it: This set-up of AFQMC has no energy for a free atom of Ni."}, {"methods": ["diffusion Monte Carlo on cohesion, on r²SCAN in our DFT code"], "why": "Our set-up doesn't run it: As it's set up here, diffusion Monte Carlo takes only an insulator without moments, and this crystal isn't one."}, {"methods": ["the RPA on formation and cohesion, on r²SCAN in our DFT code"], "why": "Our set-up doesn't run it: For the magnetic cell of this crystal, with 24 atoms in 369 Å³, one of the RPA's runs could outlast the 20 hours on 32 vCPUs that a run is given here. The time also goes by a cell's electrons and its symmetry, and is longer for a metal, a magnet or a narrow gap, which take a finer k-mesh here."}]}